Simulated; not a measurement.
{"formula": "Os", "space_group": "P6_3/mmc", "property": "sound and Debye temperature", "units": {"Debye temperature": "K"}, "notes": ["The starting structure is a measured one from the Crystallography Open Database, with 2 atoms in the primitive cell.", "A method without structure_from relaxed the crystal itself. Its time sums all of its runs on this crystal, with any search of magnetic orders. A method with structure_from starts from that ground state, whose runs its time leaves out, and so does one with relaxed_again_from, which then relaxes the crystal by its own method. Runs on elements and free atoms, which many crystals share, are mostly left out too. Machines differ, so like runs' times can differ severalfold. K-points are counted before symmetry."], "notes_on_several_methods": [{"methods": ["B3LYP, from the polycrystal's moduli", "PBE0, from the polycrystal's moduli", "r²SCAN0, from the polycrystal's moduli", "r²SCANh, from the polycrystal's moduli"], "note": "With unscreened exchange a metal's shear constants may be further off."}], "caution": "Some of these results are doubtful; see the notes after them.", "measured": [{"quantity": "Debye temperature", "value": 477, "conditions": "from the zero-temperature elastic constants", "source": "Pantea et al., Physical Review B, 2009"}], "calculated": {"the local density approximation": [{"method": "LDA, from the elastic constants", "program": "our DFT code", "structure_from": "LDA", "calculation": "Christoffel's equation for sound", "values": {"Debye temperature": 489}, "minus_measured": {"Debye temperature": 12}, "vCPU_hours": 0.36, "longest_run": "Our DFT code, LDA relaxation in a fixed cell for the elastic constants (2 atoms, 17,100 k-points, 3 steps): 60 s on 16 vCPUs (Intel Xeon)"}], "GGAs": [{"method": "AM05, from the elastic constants", "program": "VASP 6.6.1", "structure_from": "AM05", "calculation": "Christoffel's equation for sound", "values": {"Debye temperature": 489}, "minus_measured": {"Debye temperature": 12}}, {"method": "BLYP, from the elastic constants", "program": "our DFT code", "structure_from": "BLYP", "calculation": "Christoffel's equation for sound", "values": {"Debye temperature": 432}, "minus_measured": {"Debye temperature": -45}, "vCPU_hours": 0.25, "longest_run": "Our DFT code, BLYP relaxation in a fixed cell for the elastic constants (2 atoms, 15,979 k-points, 3 steps): 37 s on 16 vCPUs (Intel Xeon)"}, {"method": "PBE, from the elastic constants", "program": "our DFT code", "structure_from": "PBE", "calculation": "Christoffel's equation for sound", "values": {"Debye temperature": 467}, "minus_measured": {"Debye temperature": -10}, "vCPU_hours": 0.27, "longest_run": "Our DFT code, PBE relaxation in a fixed cell for the elastic constants (2 atoms, 17,100 k-points, 3 steps): 41 s on 16 vCPUs (Intel Xeon)"}, {"method": "PBEsol, from the elastic constants", "program": "our DFT code", "structure_from": "PBEsol", "calculation": "Christoffel's equation for sound", "values": {"Debye temperature": 484}, "minus_measured": {"Debye temperature": 7}, "vCPU_hours": 0.33, "longest_run": "Our DFT code, PBEsol relaxation in a fixed cell for the elastic constants (2 atoms, 17,100 k-points, 3 steps): 44 s on 16 vCPUs (Intel Xeon)"}, {"method": "revPBE, from the elastic constants", "program": "our DFT code", "structure_from": "revPBE", "calculation": "Christoffel's equation for sound", "values": {"Debye temperature": 463}, "minus_measured": {"Debye temperature": -14}, "vCPU_hours": 0.14, "longest_run": "Our DFT code, revPBE relaxation in a fixed cell for the elastic constants (2 atoms, 15,979 k-points, 3 steps): 14 s on 16 vCPUs (AMD EPYC)"}, {"method": "RPBE, from the elastic constants", "program": "our DFT code", "structure_from": "RPBE", "calculation": "Christoffel's equation for sound", "values": {"Debye temperature": 462}, "minus_measured": {"Debye temperature": -15}, "vCPU_hours": 0.2, "longest_run": "Our DFT code, RPBE relaxation in a fixed cell for the elastic constants (2 atoms, 15,979 k-points, 3 steps): 27 s on 16 vCPUs (Intel Xeon)"}], "GGAs with dispersion forces": [{"method": "BEEF-vdW, from the elastic constants", "program": "VASP 6.6.1", "structure_from": "BEEF-vdW", "calculation": "Christoffel's equation for sound", "values": {"Debye temperature": 464}, "minus_measured": {"Debye temperature": -13}}, {"method": "optB86b-vdW, from the elastic constants", "program": "VASP 6.6.1", "structure_from": "optB86b-vdW", "calculation": "Christoffel's equation for sound", "values": {"Debye temperature": 473}, "minus_measured": {"Debye temperature": -4}}, {"method": "optB88-vdW, from the elastic constants", "program": "VASP 6.6.1", "structure_from": "optB88-vdW", "calculation": "Christoffel's equation for sound", "values": {"Debye temperature": 459}, "minus_measured": {"Debye temperature": -18}}, {"method": "PBE+D3, from the elastic constants", "program": "our DFT code", "structure_from": "PBE+D3", "calculation": "Christoffel's equation for sound", "values": {"Debye temperature": 481}, "minus_measured": {"Debye temperature": 4}, "vCPU_hours": 0.26, "longest_run": "Our DFT code, PBE+D3 relaxation in a fixed cell for the elastic constants (2 atoms, 17,100 k-points, 3 steps): 40 s on 16 vCPUs (Intel Xeon)"}, {"method": "rev-vdW-DF2, from the elastic constants", "program": "VASP 6.6.1", "structure_from": "rev-vdW-DF2", "calculation": "Christoffel's equation for sound", "values": {"Debye temperature": 472}, "minus_measured": {"Debye temperature": -5}}, {"method": "revPBE+D3, from the elastic constants", "program": "our DFT code", "structure_from": "revPBE+D3", "calculation": "Christoffel's equation for sound", "values": {"Debye temperature": 488}, "minus_measured": {"Debye temperature": 11}, "vCPU_hours": 0.36, "longest_run": "Our DFT code, revPBE+D3 relaxation in a fixed cell for the elastic constants (2 atoms, 17,100 k-points, 3 steps): 39 s on 16 vCPUs (Intel Xeon)"}, {"method": "rVV10, from the elastic constants", "program": "VASP 6.6.1", "structure_from": "rVV10", "calculation": "Christoffel's equation for sound", "values": {"Debye temperature": 457}, "minus_measured": {"Debye temperature": -20}}, {"method": "vdW-DF-cx, from the elastic constants", "program": "VASP 6.6.1", "structure_from": "vdW-DF-cx", "calculation": "Christoffel's equation for sound", "values": {"Debye temperature": 480}, "minus_measured": {"Debye temperature": 3}}, {"method": "vdW-DF2, from the elastic constants", "program": "VASP 6.6.1", "structure_from": "vdW-DF2", "calculation": "Christoffel's equation for sound", "values": {"Debye temperature": 424}, "minus_measured": {"Debye temperature": -53}}, {"method": "vdW-DF3-opt2, from the elastic constants", "program": "VASP 6.6.1", "structure_from": "vdW-DF3-opt2", "calculation": "Christoffel's equation for sound", "values": {"Debye temperature": 473}, "minus_measured": {"Debye temperature": -4}}], "meta-GGAs": [{"method": "LAK, from the elastic constants", "program": "VASP 6.6.1", "structure_from": "LAK", "calculation": "Christoffel's equation for sound", "values": {"Debye temperature": 474}, "minus_measured": {"Debye temperature": -3}}, {"method": "MS2, from the elastic constants", "program": "VASP 6.6.1", "structure_from": "MS2", "calculation": "Christoffel's equation for sound", "values": {"Debye temperature": 491}, "minus_measured": {"Debye temperature": 14}}, {"method": "OFR2, from the elastic constants", "program": "VASP 6.6.1", "structure_from": "OFR2", "calculation": "Christoffel's equation for sound", "values": {"Debye temperature": 478}, "minus_measured": {"Debye temperature": 1}}, {"method": "revTPSS, from the elastic constants", "program": "VASP 6.6.1", "structure_from": "revTPSS", "calculation": "Christoffel's equation for sound", "values": {"Debye temperature": 490}, "minus_measured": {"Debye temperature": 13}}, {"method": "r²SCAN+D3, from the elastic constants", "program": "our DFT code", "structure_from": "r²SCAN+D3", "calculation": "Christoffel's equation for sound", "values": {"Debye temperature": 488}, "minus_measured": {"Debye temperature": 11}, "vCPU_hours": 0.65, "longest_run": "Our DFT code, r²SCAN+D3 relaxation in a fixed cell for the elastic constants (2 atoms, 17,100 k-points, 3 steps): 97 s on 16 vCPUs (Intel Xeon)"}, {"method": "r²SCAN+D4, from the elastic constants", "program": "our DFT code", "structure_from": "r²SCAN+D4", "calculation": "Christoffel's equation for sound", "values": {"Debye temperature": 486}, "minus_measured": {"Debye temperature": 9}, "vCPU_hours": 0.4, "longest_run": "Our DFT code, r²SCAN+D4 relaxation in a fixed cell for the elastic constants (2 atoms, 17,100 k-points, 3 steps): 38 s on 16 vCPUs (AMD EPYC)"}, {"method": "r²SCAN+rVV10, from the elastic constants", "program": "our DFT code", "structure_from": "r²SCAN+rVV10", "calculation": "Christoffel's equation for sound", "values": {"Debye temperature": 488}, "minus_measured": {"Debye temperature": 11}, "vCPU_hours": 0.45, "longest_run": "Our DFT code, r²SCAN+rVV10 relaxation in a fixed cell for the elastic constants (2 atoms, 17,100 k-points, 3 steps): 59 s on 16 vCPUs (Intel Xeon)"}, {"method": "r²SCAN, from the elastic constants", "program": "our DFT code", "structure_from": "r²SCAN", "calculation": "Christoffel's equation for sound", "values": {"Debye temperature": 482}, "minus_measured": {"Debye temperature": 5}, "vCPU_hours": 0.4, "longest_run": "Our DFT code, r²SCAN relaxation in a fixed cell for the elastic constants (2 atoms, 17,100 k-points, 4 steps): 42 s on 16 vCPUs (AMD EPYC)"}, {"method": "r²SCAN, from the elastic constants", "program": "VASP 6.6.1", "structure_from": "r²SCAN", "calculation": "Christoffel's equation for sound", "values": {"Debye temperature": 483}, "minus_measured": {"Debye temperature": 6}}, {"method": "SCAN, from the elastic constants", "program": "VASP 6.6.1", "structure_from": "SCAN", "calculation": "Christoffel's equation for sound", "values": {"Debye temperature": 498}, "minus_measured": {"Debye temperature": 21}}], "hybrid functionals": [{"method": "B3LYP, from the polycrystal's moduli", "program": "our DFT code", "structure_from": "B3LYP", "calculation": "small strains in a hybrid", "notes": ["Our DFT code strained the relaxed crystal in B3LYP. Its stresses are corrected for a coarse k-mesh by runs of r²SCAN."], "caution": "Some of these results are doubtful; see the notes after them.", "values": {"Debye temperature": 467}, "minus_measured": {"Debye temperature": -10}, "vCPU_hours": 6.6, "longest_run": "Our DFT code, B3LYP relaxation in a fixed cell for the elastic constants (2 atoms, 1,764 k-points, 3 steps): 9.2 min on 16 vCPUs (Intel Xeon)", "notes_on_the_results": {"notes": ["With 2,560 k-points on the coarse mesh in place of 1,764, the bulk and shear moduli are 401 and 267 GPa, and single strains' stiffnesses move by up to 3%."]}}, {"method": "HSE06+D3, from the polycrystal's moduli", "program": "our DFT code", "structure_from": "HSE06+D3", "calculation": "small strains in HSE06", "notes": ["Our DFT code strained the relaxed crystal in HSE06+D3. Its stresses are corrected for a coarse k-mesh by runs of r²SCAN+rVV10."], "caution": "Some of these results are doubtful; see the notes after them.", "values": {"Debye temperature": 519}, "minus_measured": {"Debye temperature": 42}, "vCPU_hours": 5.6, "longest_run": "Our DFT code, HSE06+D3 relaxation in a fixed cell for the elastic constants (2 atoms, 2,025 k-points, 3 steps): 7.8 min on 16 vCPUs (Intel Xeon)", "notes_on_the_results": {"notes": ["With 2,560 k-points on the coarse mesh in place of 2,025, the bulk and shear moduli are 488 and 332 GPa, and single strains' stiffnesses move by up to 2%."]}}, {"method": "HSE06, from the polycrystal's moduli", "program": "our DFT code", "structure_from": "HSE06", "calculation": "small strains in HSE06", "notes": ["Our DFT code strained the relaxed crystal in HSE06. Its stresses are corrected for a coarse k-mesh by runs of r²SCAN."], "caution": "Some of these results are doubtful; see the notes after them.", "values": {"Debye temperature": 502}, "minus_measured": {"Debye temperature": 25}, "vCPU_hours": 4.2, "longest_run": "Our DFT code, HSE06 relaxation in a fixed cell for the elastic constants (2 atoms, 1,764 k-points, 2 steps): 4.0 min on 16 vCPUs (Intel Xeon)", "notes_on_the_results": {"notes": ["With 2,560 k-points on the coarse mesh in place of 1,764, the bulk and shear moduli are 457 and 307 GPa, and single strains' stiffnesses move by up to 1%."]}}, {"method": "HSEsol, from the polycrystal's moduli", "program": "our DFT code", "structure_from": "HSEsol", "calculation": "small strains in a hybrid", "notes": ["Our DFT code strained the relaxed crystal in HSEsol. Its stresses are corrected for a coarse k-mesh by runs of r²SCAN."], "caution": "Some of these results are doubtful; see the notes after them.", "values": {"Debye temperature": 511}, "minus_measured": {"Debye temperature": 34}, "vCPU_hours": 4.6, "longest_run": "Our DFT code, HSEsol single point for the elastic constants (2 atoms, 2,560 k-points): 3.7 min on 16 vCPUs (Intel Xeon)", "notes_on_the_results": {"notes": ["With 2,560 k-points on the coarse mesh in place of 2,025, the bulk and shear moduli are 478 and 320 GPa, and single strains' stiffnesses move by up to 2%."]}}, {"method": "PBE0, from the polycrystal's moduli", "program": "our DFT code", "structure_from": "PBE0", "calculation": "small strains in a hybrid", "notes": ["Our DFT code strained the relaxed crystal in PBE0. Its stresses are corrected for a coarse k-mesh by runs of r²SCAN."], "caution": "Some of these results are doubtful; see the notes after them.", "values": {"Debye temperature": 507}, "minus_measured": {"Debye temperature": 30}, "vCPU_hours": 5.6, "longest_run": "Our DFT code, PBE0 relaxation in a fixed cell for the elastic constants (2 atoms, 1,764 k-points, 3 steps): 8.7 min on 16 vCPUs (Intel Xeon)", "notes_on_the_results": {"notes": ["With 2,560 k-points on the coarse mesh in place of 1,764, the bulk and shear moduli are 460 and 319 GPa, and single strains' stiffnesses move by up to 3%."]}}, {"method": "r²SCAN0, from the polycrystal's moduli", "program": "our DFT code", "structure_from": "r²SCAN0", "calculation": "small strains in a hybrid", "notes": ["Our DFT code strained the relaxed crystal in r²SCAN0. Its stresses are corrected for a coarse k-mesh by runs of r²SCAN."], "caution": "Some of these results are doubtful; see the notes after them.", "values": {"Debye temperature": 516}, "minus_measured": {"Debye temperature": 39}, "vCPU_hours": 6.4, "longest_run": "Our DFT code, r²SCAN0 relaxation in a fixed cell for the elastic constants (2 atoms, 1,764 k-points, 3 steps): 5.3 min on 16 vCPUs (Intel Xeon)", "notes_on_the_results": {"notes": ["With 2,560 k-points on the coarse mesh in place of 1,764, the bulk and shear moduli are 480 and 332 GPa, and single strains' stiffnesses move by up to 3%."]}}, {"method": "r²SCANh, from the polycrystal's moduli", "program": "our DFT code", "structure_from": "r²SCANh", "calculation": "small strains in a hybrid", "notes": ["Our DFT code strained the relaxed crystal in r²SCANh. Its stresses are corrected for a coarse k-mesh by runs of r²SCAN."], "caution": "Some of these results are doubtful; see the notes after them.", "values": {"Debye temperature": 496}, "minus_measured": {"Debye temperature": 19}, "vCPU_hours": 5.5, "longest_run": "Our DFT code, r²SCANh relaxation in a fixed cell for the elastic constants (2 atoms, 1,764 k-points, 1 step): 5.2 min on 16 vCPUs (Intel Xeon)", "notes_on_the_results": {"notes": ["With 2,560 k-points on the coarse mesh in place of 1,764, the bulk and shear moduli are 450 and 301 GPa, and single strains' stiffnesses move by up to 2%."]}}]}, "notes_on_the_results": {"notes_on_several_methods": [{"methods": ["B3LYP, from the polycrystal's moduli", "HSE06+D3, from the polycrystal's moduli", "HSE06, from the polycrystal's moduli", "HSEsol, from the polycrystal's moduli", "PBE0, from the polycrystal's moduli", "r²SCAN0, from the polycrystal's moduli", "r²SCANh, from the polycrystal's moduli"], "note": "r²SCAN has next to no gap there, so that correction is rough."}]}}